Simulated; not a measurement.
{"formula": "NaBr", "space_group": "Fm-3m", "property": "cell", "units": {"volume": "Å³ per atom", "a": "Å"}, "notes": ["The measured volume is a single paper's, mostly at room temperature, and other papers' can differ from it by 1 or 2%.", "A calculated cell leaves out zero-point and thermal expansion, unless its method names them.", "The starting structure is a measured one from the Crystallography Open Database, with 2 atoms in the primitive cell.", "A method without structure_from relaxed the crystal itself. Its time sums all of its runs on this crystal, with any search of magnetic orders. A method with structure_from starts from that ground state, whose runs its time leaves out, and so does one with relaxed_again_from, which then relaxes the crystal by its own method. Runs on elements and free atoms, which many crystals share, are mostly left out too. Machines differ, so like runs' times can differ severalfold. K-points are counted before symmetry."], "measured": [{"quantity": "volume", "value": 26.65, "conditions": "at 305 K", "source": "Deshpande, Acta Crystallographica, 1961; COD 9007464"}, {"quantity": "a", "value": 5.974, "conditions": "at 305 K", "source": "Deshpande, Acta Crystallographica, 1961; COD 9007464"}], "calculated": {"learned potentials": [{"method": "MACE-MPA-0 (a learned potential that was trained on PBE), at its own relaxed structure and not DFT's", "program": "UPET 0.3.1; MACE 0.3.16; ASE 3.30", "calculation": "a look by learned potentials", "values": {"volume": 27.56}, "minus_measured": {"volume": 0.91}, "vCPU_hours": 0.21, "longest_run": "The learned potentials MACE-MPA-0, PET-MAD, PET-OMat and PET-OMATPES, relaxation in each (16 atoms): 46 s on 4 vCPUs (AMD EPYC)", "time_is_shared_with": ["PET-MAD", "PET-OMATPES", "PET-OMat"]}, {"method": "PET-MAD (a learned potential that was trained on r²SCAN), at its own relaxed structure and not DFT's", "program": "UPET 0.3.1; MACE 0.3.16; ASE 3.30", "calculation": "a look by learned potentials", "values": {"volume": 26.32}, "minus_measured": {"volume": -0.33}, "vCPU_hours": 0.21, "longest_run": "The learned potentials MACE-MPA-0, PET-MAD, PET-OMat and PET-OMATPES, relaxation in each (16 atoms): 46 s on 4 vCPUs (AMD EPYC)", "time_is_shared_with": ["PET-OMATPES", "PET-OMat", "MACE-MPA-0"]}, {"method": "PET-OMat (a learned potential that was trained on PBE), at its own relaxed structure and not DFT's", "program": "UPET 0.3.1; MACE 0.3.16; ASE 3.30", "calculation": "a look by learned potentials", "values": {"volume": 27.44}, "minus_measured": {"volume": 0.79}, "vCPU_hours": 0.21, "longest_run": "The learned potentials MACE-MPA-0, PET-MAD, PET-OMat and PET-OMATPES, relaxation in each (16 atoms): 46 s on 4 vCPUs (AMD EPYC)", "time_is_shared_with": ["PET-MAD", "PET-OMATPES", "MACE-MPA-0"]}, {"method": "PET-OMATPES (a learned potential that was trained on r²SCAN), at its own relaxed structure and not DFT's", "program": "UPET 0.3.1; MACE 0.3.16; ASE 3.30", "calculation": "a look by learned potentials", "values": {"volume": 25.96}, "minus_measured": {"volume": -0.69}, "vCPU_hours": 0.21, "longest_run": "The learned potentials MACE-MPA-0, PET-MAD, PET-OMat and PET-OMATPES, relaxation in each (16 atoms): 46 s on 4 vCPUs (AMD EPYC)", "time_is_shared_with": ["PET-MAD", "PET-OMat", "MACE-MPA-0"]}], "the local density approximation": [{"method": "LDA", "program": "our DFT code", "values": {"volume": 24.18, "a": 5.783}, "minus_measured": {"volume": -2.47, "a": -0.191}, "volume_above_measured_percent": -9.3, "vCPU_hours": 0.0067, "longest_run": "Our DFT code, LDA single point with band energies (2 atoms, 6×6×6 k-mesh, bands at 2 k-points): 2 s on 4 vCPUs (Intel Xeon)"}], "GGAs": [{"method": "AM05", "program": "VASP 6.6.1", "values": {"volume": 27.21, "a": 6.016}, "minus_measured": {"volume": 0.56, "a": 0.042}, "volume_above_measured_percent": 2.1}, {"method": "BLYP", "program": "our DFT code", "values": {"volume": 28.72, "a": 6.125}, "minus_measured": {"volume": 2.07, "a": 0.151}, "volume_above_measured_percent": 7.8, "vCPU_hours": 0.01, "longest_run": "Our DFT code, BLYP relaxation (2 atoms, 6×6×6 k-mesh, 5 steps): 4 s on 4 vCPUs (Intel Xeon)"}, {"method": "PBE", "program": "VASP 6.6.1", "values": {"volume": 27.48, "a": 6.035}, "minus_measured": {"volume": 0.83, "a": 0.061}, "volume_above_measured_percent": 3.1}, {"method": "PBE", "program": "our DFT code", "values": {"volume": 27.45, "a": 6.033}, "minus_measured": {"volume": 0.8, "a": 0.059}, "volume_above_measured_percent": 3.0, "vCPU_hours": 0.0089, "longest_run": "Our DFT code, PBE single point (2 atoms, 6×6×6 k-mesh, spin-polarised): 3 s on 4 vCPUs (Intel Xeon)"}, {"method": "PBEsol", "program": "our DFT code", "values": {"volume": 26.03, "a": 5.927}, "minus_measured": {"volume": -0.62, "a": -0.047}, "volume_above_measured_percent": -2.3, "vCPU_hours": 0.0067, "longest_run": "Our DFT code, PBEsol relaxation (2 atoms, 6×6×6 k-mesh, 4 steps): 2 s on 4 vCPUs (Intel Xeon)"}, {"method": "PBEsol", "program": "VASP 6.6.1", "values": {"volume": 26.08, "a": 5.931}, "minus_measured": {"volume": -0.57, "a": -0.043}, "volume_above_measured_percent": -2.1}, {"method": "revPBE", "program": "our DFT code", "values": {"volume": 29.41, "a": 6.174}, "minus_measured": {"volume": 2.76, "a": 0.2}, "volume_above_measured_percent": 10.4, "vCPU_hours": 0.01, "longest_run": "Our DFT code, revPBE relaxation (2 atoms, 6×6×6 k-mesh, 5 steps): 4 s on 4 vCPUs (Intel Xeon)"}, {"method": "RPBE", "program": "our DFT code", "values": {"volume": 29.67, "a": 6.192}, "minus_measured": {"volume": 3.02, "a": 0.218}, "volume_above_measured_percent": 11.3, "vCPU_hours": 0.0078, "longest_run": "Our DFT code, RPBE relaxation (2 atoms, 6×6×6 k-mesh, 5 steps): 2 s on 4 vCPUs (Intel Xeon)"}, {"method": "PBEsol, at 300 K with vibrations, on the crystal relaxed again in that", "program": "Our DFT code; the learned potential PET-OMAD; the learned potential PET-MAD; the learned potential PET-OMat", "relaxed_again_from": "r²SCAN+rVV10", "calculation": "quasi-harmonic phonons", "notes": ["Learned potentials only chose its wavevectors and screened its stability."], "values": {"volume": 27.07}, "details": {"volume": "and 26.03 without them"}, "minus_measured": {"volume": 0.42}, "vCPU_hours": 0.19, "longest_run": "Our DFT code, PBEsol single point (8 atoms, 60 k-points): 8 s on 4 vCPUs (Intel Xeon)"}], "GGAs with dispersion forces": [{"method": "BEEF-vdW", "program": "VASP 6.6.1", "values": {"volume": 27.6, "a": 6.044}, "minus_measured": {"volume": 0.95, "a": 0.07}, "volume_above_measured_percent": 3.6}, {"method": "optB86b-vdW", "program": "VASP 6.6.1", "values": {"volume": 26.28, "a": 5.946}, "minus_measured": {"volume": -0.37, "a": -0.028}, "volume_above_measured_percent": -1.4}, {"method": "optB88-vdW", "program": "VASP 6.6.1", "values": {"volume": 26.26, "a": 5.945}, "minus_measured": {"volume": -0.39, "a": -0.029}, "volume_above_measured_percent": -1.5}, {"method": "PBE+D3", "program": "our DFT code", "values": {"volume": 25.64, "a": 5.897}, "minus_measured": {"volume": -1.01, "a": -0.077}, "volume_above_measured_percent": -3.8, "vCPU_hours": 0.011, "longest_run": "Our DFT code, PBE+D3 relaxation (2 atoms, 6×6×6 k-mesh, 4 steps): 4 s on 4 vCPUs (Intel Xeon)"}, {"method": "rev-vdW-DF2", "program": "VASP 6.6.1", "values": {"volume": 26.36, "a": 5.952}, "minus_measured": {"volume": -0.29, "a": -0.022}, "volume_above_measured_percent": -1.1}, {"method": "revPBE+D3", "program": "our DFT code", "values": {"volume": 25.58, "a": 5.893}, "minus_measured": {"volume": -1.07, "a": -0.081}, "volume_above_measured_percent": -4.0, "vCPU_hours": 0.0089, "longest_run": "Our DFT code, revPBE+D3 single point (2 atoms, 9×9×9 k-mesh): 2 s on 4 vCPUs (Intel Xeon)"}, {"method": "rVV10", "program": "VASP 6.6.1", "values": {"volume": 26.29, "a": 5.947}, "minus_measured": {"volume": -0.36, "a": -0.027}, "volume_above_measured_percent": -1.4}, {"method": "vdW-DF-cx", "program": "VASP 6.6.1", "values": {"volume": 26.77, "a": 5.983}, "minus_measured": {"volume": 0.12, "a": 0.009}, "volume_above_measured_percent": 0.4}, {"method": "vdW-DF2", "program": "VASP 6.6.1", "values": {"volume": 27.61, "a": 6.045}, "minus_measured": {"volume": 0.96, "a": 0.071}, "volume_above_measured_percent": 3.6}, {"method": "vdW-DF3-opt2", "program": "VASP 6.6.1", "values": {"volume": 25.95, "a": 5.921}, "minus_measured": {"volume": -0.7, "a": -0.053}, "volume_above_measured_percent": -2.6}], "meta-GGAs": [{"method": "LAK", "program": "VASP 6.6.1", "values": {"volume": 25.81, "a": 5.91}, "minus_measured": {"volume": -0.84, "a": -0.064}, "volume_above_measured_percent": -3.2}, {"method": "MS2", "program": "VASP 6.6.1", "values": {"volume": 25.93, "a": 5.919}, "minus_measured": {"volume": -0.72, "a": -0.055}, "volume_above_measured_percent": -2.7}, {"method": "OFR2", "program": "VASP 6.6.1", "values": {"volume": 25.21, "a": 5.864}, "minus_measured": {"volume": -1.44, "a": -0.11}, "volume_above_measured_percent": -5.4}, {"method": "revTPSS", "program": "VASP 6.6.1", "values": {"volume": 26.95, "a": 5.996}, "minus_measured": {"volume": 0.3, "a": 0.022}, "volume_above_measured_percent": 1.1}, {"method": "r²SCAN", "program": "our DFT code", "values": {"volume": 26.33, "a": 5.95}, "minus_measured": {"volume": -0.32, "a": -0.024}, "volume_above_measured_percent": -1.2, "vCPU_hours": 0.0089, "longest_run": "Our DFT code, r²SCAN single point (2 atoms, 6×6×6 k-mesh, spin-polarised): 3 s on 4 vCPUs (Intel Xeon Platinum 8488C)"}, {"method": "r²SCAN", "program": "VASP 6.6.1", "values": {"volume": 26.08, "a": 5.931}, "minus_measured": {"volume": -0.57, "a": -0.043}, "volume_above_measured_percent": -2.1}, {"method": "r²SCAN", "program": "ABINIT 10.8.3", "values": {"volume": 26.37, "a": 5.953}, "minus_measured": {"volume": -0.28, "a": -0.021}, "volume_above_measured_percent": -1.1}, {"method": "r²SCAN+D3", "program": "our DFT code", "values": {"volume": 25.5, "a": 5.887}, "minus_measured": {"volume": -1.15, "a": -0.087}, "volume_above_measured_percent": -4.3, "vCPU_hours": 0.0089, "longest_run": "Our DFT code, r²SCAN+D3 single point (2 atoms, 6×6×6 k-mesh, spin-polarised): 2 s on 4 vCPUs (Intel Xeon)"}, {"method": "r²SCAN+D4", "program": "our DFT code", "values": {"volume": 25.99, "a": 5.924}, "minus_measured": {"volume": -0.66, "a": -0.05}, "volume_above_measured_percent": -2.5, "vCPU_hours": 0.0089, "longest_run": "Our DFT code, r²SCAN+D4 single point (2 atoms, 6×6×6 k-mesh, spin-polarised): 2 s on 4 vCPUs (Intel Xeon)"}, {"method": "r²SCAN+rVV10", "program": "our DFT code", "values": {"volume": 25.63, "a": 5.897}, "minus_measured": {"volume": -1.02, "a": -0.077}, "volume_above_measured_percent": -3.8, "vCPU_hours": 0.017, "longest_run": "Our DFT code, r²SCAN+rVV10 single point (2 atoms, 6×6×6 k-mesh, spin-polarised): 4 s on 4 vCPUs (Intel Xeon)"}, {"method": "r²SCAN-L", "program": "VASP 6.6.1", "values": {"volume": 25.81, "a": 5.91}, "minus_measured": {"volume": -0.84, "a": -0.064}, "volume_above_measured_percent": -3.2}, {"method": "SCAN", "program": "VASP 6.6.1", "values": {"volume": 25.81, "a": 5.91}, "minus_measured": {"volume": -0.84, "a": -0.064}, "volume_above_measured_percent": -3.2}, {"method": "r²SCAN+rVV10, at 300 K with vibrations", "program": "Our DFT code; the learned potential PET-OMAD; the learned potential PET-MAD; the learned potential PET-OMat", "structure_from": "r²SCAN+rVV10", "calculation": "quasi-harmonic phonons", "notes": ["Learned potentials only chose its wavevectors and screened its stability."], "values": {"volume": 26.52}, "details": {"volume": "and 25.63 without them"}, "minus_measured": {"volume": -0.13}, "vCPU_hours": 1.3, "longest_run": "Our DFT code, r²SCAN+rVV10 single point (8 atoms, 60 k-points): 1.9 min on 4 vCPUs (Intel Xeon)"}], "hybrid functionals": [{"method": "B3LYP", "program": "our DFT code", "values": {"volume": 27.74, "a": 6.054}, "minus_measured": {"volume": 1.09, "a": 0.08}, "volume_above_measured_percent": 4.1, "vCPU_hours": 0.042, "longest_run": "Our DFT code, B3LYP relaxation (2 atoms, 4×4×4 k-mesh, 4 steps): 4 s on 16 vCPUs (Intel Xeon)"}, {"method": "HSE06", "program": "our DFT code", "values": {"volume": 26.91, "a": 5.994}, "minus_measured": {"volume": 0.26, "a": 0.02}, "volume_above_measured_percent": 1.0, "vCPU_hours": 0.11, "longest_run": "Our DFT code, HSE06 relaxation (2 atoms, 4×4×4 k-mesh, 4 steps): 20 s on 16 vCPUs (Intel Xeon)"}, {"method": "HSE06", "program": "VASP 6.6.1", "values": {"volume": 27.14, "a": 6.01}, "minus_measured": {"volume": 0.49, "a": 0.036}, "volume_above_measured_percent": 1.8}, {"method": "HSE06+D3", "program": "our DFT code", "values": {"volume": 24.78, "a": 5.831}, "minus_measured": {"volume": -1.87, "a": -0.143}, "volume_above_measured_percent": -7.0, "vCPU_hours": 0.054, "longest_run": "Our DFT code, r²SCAN+rVV10 single point (2 atoms, 6×6×6 k-mesh, spin-polarised): 4 s on 4 vCPUs (Intel Xeon)"}, {"method": "HSEsol", "program": "our DFT code", "values": {"volume": 25.87, "a": 5.915}, "minus_measured": {"volume": -0.78, "a": -0.059}, "volume_above_measured_percent": -2.9, "vCPU_hours": 0.12, "longest_run": "Our DFT code, HSEsol relaxation (2 atoms, 4×4×4 k-mesh, 4 steps): 23 s on 16 vCPUs (Intel Xeon)"}, {"method": "PBE0", "program": "our DFT code", "values": {"volume": 26.85, "a": 5.989}, "minus_measured": {"volume": 0.2, "a": 0.015}, "volume_above_measured_percent": 0.8, "vCPU_hours": 0.11, "longest_run": "Our DFT code, PBE0 relaxation (2 atoms, 4×4×4 k-mesh, 4 steps): 20 s on 16 vCPUs (Intel Xeon)"}, {"method": "r²SCAN0", "program": "our DFT code", "values": {"volume": 26.2, "a": 5.94}, "minus_measured": {"volume": -0.45, "a": -0.034}, "volume_above_measured_percent": -1.7, "vCPU_hours": 0.13, "longest_run": "Our DFT code, r²SCAN0 relaxation (2 atoms, 4×4×4 k-mesh, 3 steps): 24 s on 16 vCPUs (Intel Xeon)"}, {"method": "r²SCANh", "program": "our DFT code", "values": {"volume": 26.33, "a": 5.95}, "minus_measured": {"volume": -0.32, "a": -0.024}, "volume_above_measured_percent": -1.2, "vCPU_hours": 0.054, "longest_run": "Our DFT code, r²SCANh relaxation (2 atoms, 4×4×4 k-mesh, 2 steps): 7 s on 16 vCPUs (Intel Xeon)"}], "quantum Monte Carlo and coupled clusters": [{"method": "AFQMC", "program": "Our DFT code; VASP 6.6.1", "structure_from": "r²SCAN+rVV10", "calculation": "AFQMC on the volume", "qualified_as": {"volume": "in a supercell of 8 atoms, carried to the infinite crystal by the RPA"}, "uncertainty_of_the_calculation": {"volume": 0.34}, "notes": ["Our DFT code calculated the energy by auxiliary-field quantum Monte Carlo (AFQMC) at 23.19, 25.63 and 28.33 Å³ per atom, in a supercell of 8 atoms at one k-point, with a basis made from PBEsol's orbitals. VASP carried it to the infinite crystal by the random-phase approximation (RPA) on Hartree–Fock orbitals."], "values": {"volume": 25.88}, "minus_measured": {"volume": -0.77}}]}}